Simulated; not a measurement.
{"formula": "InN", "space_group": "P6_3mc", "property": "heat capacity and entropy", "units": {"heat capacity": "J/(K·mol of atoms)"}, "notes": ["A measured heat capacity is at constant pressure, and so tends to lie above one at constant volume. It also includes any share of the spins and of the conduction electrons.", "The starting structure is a measured one from the Crystallography Open Database, with 4 atoms in the primitive cell.", "A method without structure_from relaxed the crystal itself. Its time sums all of its runs on this crystal, with any search of magnetic orders. A method with structure_from starts from that ground state, whose runs its time leaves out, and so does one with relaxed_again_from, which then relaxes the crystal by its own method. Runs on elements and free atoms, which many crystals share, are mostly left out too. Machines differ, so like runs' times can differ severalfold. K-points are counted before symmetry."], "measured": [{"quantity": "heat capacity", "value": 19.32, "conditions": "at 297 K, by differential scanning calorimetry", "source": "Krukowski et al., Journal of Physics and Chemistry of Solids, 1998"}], "calculated": {"learned potentials": [{"method": "PET-MAD, harmonic, at constant volume, on a structure that the potential relaxed and DFT didn't, at 298 K", "program": "the learned potential PET-MAD", "relaxed_again_from": "r²SCAN", "calculation": "harmonic phonons in a learned potential", "values": {"heat capacity": 19.4}, "minus_measured": {"heat capacity": 0.1}, "vCPU_hours": 0.038, "longest_run": "phonopy, phonon spectrum and thermal properties from given force constants (4 atoms): 2 s on 4 vCPUs (AMD EPYC)"}, {"method": "PET-MAD, quasi-harmonic to first order, at constant pressure, on a structure that the potential relaxed and DFT didn't, at 300 K", "program": "the learned potential PET-MAD", "relaxed_again_from": "r²SCAN", "calculation": "quasi-harmonic phonons in a learned potential", "values": {"heat capacity": 19.6}, "minus_measured": {"heat capacity": 0.3}, "vCPU_hours": 0.11, "longest_run": "The learned potential PET-MAD, relaxation, and quasi-harmonic phonons in supercells (4-atom unit cell): 84 s on 4 vCPUs (AMD EPYC)"}, {"method": "PET-OMAD, harmonic, at constant volume, on a structure that the potential relaxed and DFT didn't, at 298 K", "program": "the learned potential PET-OMAD", "relaxed_again_from": "r²SCAN", "calculation": "harmonic phonons in a learned potential", "values": {"heat capacity": 19.7}, "minus_measured": {"heat capacity": 0.4}, "vCPU_hours": 0.029, "longest_run": "phonopy, phonon spectrum and thermal properties from given force constants (4 atoms): 2 s on 4 vCPUs (AMD EPYC)"}, {"method": "PET-OMAD, quasi-harmonic to first order, at constant pressure, on a structure that the potential relaxed and DFT didn't, at 300 K", "program": "the learned potential PET-OMAD", "relaxed_again_from": "r²SCAN", "calculation": "quasi-harmonic phonons in a learned potential", "values": {"heat capacity": 19.9}, "minus_measured": {"heat capacity": 0.6}, "vCPU_hours": 0.076, "longest_run": "The learned potential PET-OMAD, relaxation, and quasi-harmonic phonons in supercells (4-atom unit cell): 58 s on 4 vCPUs (AMD EPYC)"}, {"method": "PET-OMat, harmonic, at constant volume, on a structure that the potential relaxed and DFT didn't, at 298 K", "program": "the learned potential PET-OMat", "relaxed_again_from": "r²SCAN", "calculation": "harmonic phonons in a learned potential", "values": {"heat capacity": 19.9}, "minus_measured": {"heat capacity": 0.6}, "vCPU_hours": 0.031, "longest_run": "phonopy, phonon spectrum and thermal properties from given force constants (4 atoms): 2 s on 4 vCPUs (AMD EPYC)"}, {"method": "PET-OMat, quasi-harmonic to first order, at constant pressure, on a structure that the potential relaxed and DFT didn't, at 300 K", "program": "the learned potential PET-OMat", "relaxed_again_from": "r²SCAN", "calculation": "quasi-harmonic phonons in a learned potential", "values": {"heat capacity": 20.1}, "minus_measured": {"heat capacity": 0.8}, "vCPU_hours": 0.082, "longest_run": "The learned potential PET-OMat, relaxation, and quasi-harmonic phonons in supercells (4-atom unit cell): 63 s on 4 vCPUs (AMD EPYC)"}], "GGAs": [{"method": "PBEsol, quasi-harmonic to first order, at constant pressure, with the electrons' part, if any, at 300 K, on the crystal relaxed again in that", "program": "The DFT code; the learned potential PET-OMAD; the learned potential PET-MAD; the learned potential PET-OMat", "relaxed_again_from": "r²SCAN", "calculation": "quasi-harmonic phonons", "notes": ["Learned potentials only chose its wavevectors and screened its stability."], "values": {"heat capacity": 19.7}, "minus_measured": {"heat capacity": 0.4}, "vCPU_hours": 2.4, "longest_run": "PBEsol single point (16 atoms, 120 k-points, 528 eV cutoff): 69 s on 4 vCPUs (Intel Xeon)"}], "meta-GGAs": [{"method": "r²SCAN, quasi-harmonic to first order, at constant pressure, with the electrons' part, if any, at 300 K", "program": "The DFT code; the learned potential PET-OMAD; the learned potential PET-MAD; the learned potential PET-OMat", "structure_from": "r²SCAN", "calculation": "quasi-harmonic phonons", "notes": ["Learned potentials only chose its wavevectors and screened its stability."], "values": {"heat capacity": 19.6}, "minus_measured": {"heat capacity": 0.3}, "vCPU_hours": 4.8, "longest_run": "r²SCAN single point (16 atoms, 140 k-points): 67 s on 16 vCPUs (Intel Xeon)"}]}}